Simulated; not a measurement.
{"formula": "Lu2O3", "space_group": "Ia-3", "property": "formation and cohesive energy", "units": {"formation energy": "eV per atom", "cohesive energy": "eV per atom"}, "notes": ["A measured enthalpy of formation is usually for about 298 K, and from the elements in their standard states. It includes zero-point motion and the heat that the compound and its elements take up from 0 K, which a calculated formation energy leaves out.", "The measured volume is a single paper's, mostly at room temperature, and other papers' can differ from it by 1 or 2%.", "A method without structure_from relaxed the crystal itself. Its time sums all of its runs on this crystal, with any search of magnetic orders. A method with structure_from starts from that ground state, whose runs its time leaves out, and so does one with relaxed_again_from, which then relaxes the crystal by its own method. Runs on elements and free atoms, which many crystals share, are mostly left out too. Machines differ, so like runs' times can differ severalfold. K-points are counted before symmetry."], "measured": [{"quantity": "enthalpy of formation", "value": -3.891, "conditions": "give or take 0.016, at 298 K, by combustion calorimetry, taken here to be of the form with space group Ia-3", "source": "assessed by Konings et al., Journal of Physical and Chemical Reference Data, 2014"}, {"quantity": "cohesive energy", "value": 7.21, "conditions": "as an enthalpy, which we made from the first enthalpy of formation above and the elements' measured enthalpies of atomisation at 298 K", "source": "for the elements, Li, A Compendium of Geochemistry, 2000, Table I-2, mostly from the NBS tables of 1982; Cox et al., CODATA Key Values for Thermodynamics, 1989", "remark": "Vibrations, and the free atoms' spin–orbit coupling, usually put such a value below the cohesive energy that is calculated without them, most of all with light or with heavy elements."}], "calculated": {"the local density approximation": [{"method": "LDA", "program": "our DFT code", "notes": ["Its PAW files were made for PBE, and in tests two programs' LDA formation energies typically differed by 0.01 eV per atom, and by 0.02 in oxides."], "values": {"formation energy": -3.898}, "minus_measured": {"formation energy": -0.007}, "volume_above_measured_percent": -5.3, "vCPU_hours": 0.26, "longest_run": "Our DFT code, LDA single point with band energies (40 atoms, 3×3×3 k-mesh, bands at 25 k-points): 27 s on 16 vCPUs (AMD EPYC)"}], "GGAs": [{"method": "BLYP", "program": "our DFT code", "values": {"formation energy": -3.694}, "minus_measured": {"formation energy": 0.197}, "volume_above_measured_percent": 4.2, "vCPU_hours": 0.23, "longest_run": "Our DFT code, BLYP single point (40 atoms, 3×3×3 k-mesh, spin-polarised): 32 s on 4 vCPUs (AMD EPYC)"}, {"method": "PBE", "program": "our DFT code", "values": {"formation energy": -3.52}, "minus_measured": {"formation energy": 0.371}, "volume_above_measured_percent": 1.4, "vCPU_hours": 0.32, "longest_run": "Our DFT code, PBE single point with band energies (40 atoms, 3×3×3 k-mesh, bands at 25 k-points): 38 s on 16 vCPUs (AMD EPYC)"}, {"method": "PBEsol", "program": "our DFT code", "values": {"formation energy": -3.613}, "minus_measured": {"formation energy": 0.278}, "volume_above_measured_percent": -2.3, "vCPU_hours": 0.22, "longest_run": "Our DFT code, PBEsol single point (40 atoms, 3×3×3 k-mesh, spin-polarised): 31 s on 4 vCPUs (AMD EPYC)"}, {"method": "revPBE", "program": "our DFT code", "values": {"formation energy": -3.364}, "minus_measured": {"formation energy": 0.527}, "volume_above_measured_percent": 3.4, "vCPU_hours": 0.27, "longest_run": "Our DFT code, revPBE single point (40 atoms, 3×3×3 k-mesh, spin-polarised): 32 s on 4 vCPUs (AMD EPYC)"}, {"method": "RPBE", "program": "our DFT code", "values": {"formation energy": -3.348}, "minus_measured": {"formation energy": 0.543}, "volume_above_measured_percent": 4.2, "vCPU_hours": 0.32, "longest_run": "Our DFT code, RPBE single point with band energies (40 atoms, 3×3×3 k-mesh, bands at 25 k-points): 38 s on 16 vCPUs (AMD EPYC)"}], "GGAs with dispersion forces": [{"method": "BEEF-vdW", "program": "VASP 6.6.1", "values": {"formation energy": -3.568}, "minus_measured": {"formation energy": 0.323}, "volume_above_measured_percent": 3.0}, {"method": "optB86b-vdW", "program": "VASP 6.6.1", "values": {"formation energy": -3.727}, "minus_measured": {"formation energy": 0.164}, "volume_above_measured_percent": -0.4}, {"method": "optB88-vdW", "program": "VASP 6.6.1", "values": {"formation energy": -3.828}, "minus_measured": {"formation energy": 0.063}, "volume_above_measured_percent": 0.7}, {"method": "PBE+D3", "program": "our DFT code", "values": {"formation energy": -3.597}, "minus_measured": {"formation energy": 0.294}, "volume_above_measured_percent": -0.4, "vCPU_hours": 0.31, "longest_run": "Our DFT code, PBE+D3 single point with band energies (40 atoms, 3×3×3 k-mesh, bands at 25 k-points): 32 s on 16 vCPUs (AMD EPYC)"}, {"method": "rev-vdW-DF2", "program": "VASP 6.6.1", "values": {"formation energy": -3.711}, "minus_measured": {"formation energy": 0.18}, "volume_above_measured_percent": -1.0}, {"method": "revPBE+D3", "program": "our DFT code", "values": {"formation energy": -3.516}, "minus_measured": {"formation energy": 0.375}, "volume_above_measured_percent": -0.1, "vCPU_hours": 0.23, "longest_run": "Our DFT code, revPBE+D3 single point (40 atoms, 3×3×3 k-mesh, spin-polarised): 32 s on 4 vCPUs (AMD EPYC)"}, {"method": "rVV10", "program": "VASP 6.6.1", "values": {"formation energy": -3.728}, "minus_measured": {"formation energy": 0.163}, "volume_above_measured_percent": 2.8}, {"method": "vdW-DF-cx", "program": "VASP 6.6.1", "values": {"formation energy": -3.668}, "minus_measured": {"formation energy": 0.223}, "volume_above_measured_percent": -2.0}, {"method": "vdW-DF2", "program": "VASP 6.6.1", "values": {"formation energy": -3.883}, "minus_measured": {"formation energy": 0.008}, "volume_above_measured_percent": 6.6}, {"method": "vdW-DF3-opt2", "program": "VASP 6.6.1", "values": {"formation energy": -3.746}, "minus_measured": {"formation energy": 0.145}, "volume_above_measured_percent": -0.5}], "meta-GGAs": [{"method": "LAK", "program": "VASP 6.6.1", "notes": ["Its formation energy is from hcp Lu (space group P6_3/mmc, ferromagnetic in LAK, unlike the real metal) and O₂ molecules."], "values": {"formation energy": -3.828}, "minus_measured": {"formation energy": 0.063}, "volume_above_measured_percent": 2.4}, {"method": "MS2", "program": "VASP 6.6.1", "values": {"formation energy": -3.583}, "minus_measured": {"formation energy": 0.308}, "volume_above_measured_percent": -1.2}, {"method": "r²SCAN", "program": "our DFT code", "notes": ["Its formation energy is from hcp Lu (space group P6_3/mmc, ferromagnetic in r²SCAN, unlike the real metal; the moments lower it by about 25 meV per atom) and O₂ molecules."], "values": {"formation energy": -3.86, "cohesive energy": 7.3}, "minus_measured": {"formation energy": 0.031, "cohesive energy": 0.09}, "volume_above_measured_percent": -1.1, "vCPU_hours": 0.36, "longest_run": "Our DFT code, r²SCAN single point with band energies (40 atoms, 3×3×3 k-mesh, bands at 25 k-points): 47 s on 16 vCPUs (AMD EPYC)"}, {"method": "r²SCAN", "program": "VASP 6.6.1", "notes": ["Its formation energy is from hcp Lu (space group P6_3/mmc, ferromagnetic in r²SCAN, unlike the real metal; the moments lower it by about 25 meV per atom) and O₂ molecules."], "values": {"formation energy": -3.836, "cohesive energy": 7.24}, "minus_measured": {"formation energy": 0.055, "cohesive energy": 0.03}, "volume_above_measured_percent": -0.2}, {"method": "r²SCAN+D3", "program": "our DFT code", "notes": ["Its formation energy is from hcp Lu (space group P6_3/mmc, ferromagnetic in r²SCAN+D3, unlike the real metal; the moments lower it by about 25 meV per atom) and O₂ molecules."], "values": {"formation energy": -3.901}, "minus_measured": {"formation energy": -0.01}, "volume_above_measured_percent": -1.9, "vCPU_hours": 0.23, "longest_run": "Our DFT code, r²SCAN+D3 single point (40 atoms, 3×3×3 k-mesh, spin-polarised): 38 s on 4 vCPUs (AMD EPYC)"}, {"method": "r²SCAN+D4", "program": "our DFT code", "notes": ["Its formation energy is from hcp Lu (space group P6_3/mmc, ferromagnetic in r²SCAN+D4, unlike the real metal; the moments lower it by about 25 meV per atom) and O₂ molecules."], "values": {"formation energy": -3.912}, "minus_measured": {"formation energy": -0.021}, "volume_above_measured_percent": -1.7, "vCPU_hours": 0.25, "longest_run": "Our DFT code, r²SCAN+D4 single point (40 atoms, 3×3×3 k-mesh, spin-polarised): 38 s on 4 vCPUs (AMD EPYC)"}, {"method": "r²SCAN+rVV10", "program": "our DFT code", "notes": ["Its formation energy is from hcp Lu (space group P6_3/mmc, ferromagnetic in r²SCAN+rVV10, unlike the real metal; the moments lower it by about 25 meV per atom) and O₂ molecules."], "values": {"formation energy": -3.917, "cohesive energy": 7.46}, "minus_measured": {"formation energy": -0.026, "cohesive energy": 0.25}, "volume_above_measured_percent": -2.0, "vCPU_hours": 0.33, "longest_run": "Our DFT code, r²SCAN+rVV10 single point (40 atoms, 5×5×5 k-mesh): 30 s on 16 vCPUs (AMD EPYC)"}, {"method": "SCAN", "program": "VASP 6.6.1", "notes": ["Its formation energy is from hcp Lu (space group P6_3/mmc, ferromagnetic in SCAN, unlike the real metal) and O₂ molecules."], "values": {"formation energy": -3.844}, "minus_measured": {"formation energy": 0.047}, "volume_above_measured_percent": -1.5}], "hybrid functionals": [{"method": "B3LYP", "program": "our DFT code", "values": {"formation energy": -3.885}, "minus_measured": {"formation energy": 0.006}, "volume_above_measured_percent": 2.2, "vCPU_hours": 0.57, "longest_run": "Our DFT code, B3LYP relaxation (40 atoms, 2×2×2 k-mesh, 5 steps): 53 s on 16 vCPUs (AMD EPYC)", "notes_on_the_results": {"notes": ["Its formation energy is from hcp Lu (space group P6_3/mmc, ferromagnetic in the lowest state that our search found in B3LYP, unlike the real metal) and O₂ molecules."]}}, {"method": "HSE06", "program": "our DFT code", "notes": ["Its formation energy is from hcp Lu (space group P6_3/mmc, ferromagnetic in the lowest state that our search found in HSE06, unlike the real metal; the moments lower it by about 45 meV per atom) and O₂ molecules."], "values": {"formation energy": -3.677}, "minus_measured": {"formation energy": 0.214}, "volume_above_measured_percent": -0.1, "vCPU_hours": 0.77, "longest_run": "Our DFT code, HSE06 relaxation (40 atoms, 2×2×2 k-mesh, 5 steps): 52 s on 16 vCPUs (AMD EPYC)"}, {"method": "HSE06+D3", "program": "our DFT code", "values": {"formation energy": -3.763}, "minus_measured": {"formation energy": 0.128}, "volume_above_measured_percent": -2.3, "vCPU_hours": 1.1, "longest_run": "Our DFT code, HSE06+D3 relaxation (40 atoms, 2×2×2 k-mesh, 4 steps): 1.9 min on 16 vCPUs (AMD EPYC)", "notes_on_the_results": {"notes": ["Its formation energy is from hcp Lu (space group P6_3/mmc, ferromagnetic in the lowest state that our search found in HSE06+D3, unlike the real metal; the moments lower it by about 45 meV per atom) and O₂ molecules."]}}, {"method": "HSEsol", "program": "our DFT code", "notes": ["Its formation energy is from hcp Lu (space group P6_3/mmc, ferromagnetic in the lowest state that our search found in HSEsol, unlike the real metal) and O₂ molecules."], "values": {"formation energy": -3.777}, "minus_measured": {"formation energy": 0.114}, "volume_above_measured_percent": -2.6, "vCPU_hours": 2.1, "longest_run": "Our DFT code, HSEsol relaxation (40 atoms, 2×2×2 k-mesh, 5 steps): 4.9 min on 16 vCPUs (AMD EPYC)"}, {"method": "PBE0", "program": "our DFT code", "notes": ["Its formation energy is from hcp Lu (space group P6_3/mmc, ferromagnetic in the lowest state that our search found in PBE0, unlike the real metal) and O₂ molecules."], "values": {"formation energy": -3.694}, "minus_measured": {"formation energy": 0.197}, "volume_above_measured_percent": -0.1, "vCPU_hours": 0.61, "longest_run": "Our DFT code, PBE0 relaxation (40 atoms, 2×2×2 k-mesh, 5 steps): 57 s on 16 vCPUs (AMD EPYC)"}, {"method": "r²SCAN0", "program": "our DFT code", "values": {"formation energy": -3.911}, "minus_measured": {"formation energy": -0.02}, "volume_above_measured_percent": -1.3, "vCPU_hours": 1.2, "longest_run": "Our DFT code, r²SCAN0 relaxation (40 atoms, 2×2×2 k-mesh, 4 steps): 2.2 min on 16 vCPUs (AMD EPYC)", "notes_on_the_results": {"notes": ["Its formation energy is from hcp Lu (space group P6_3/mmc, ferromagnetic in the lowest state that our search found in r²SCAN0, unlike the real metal) and O₂ molecules."]}}, {"method": "r²SCANh", "program": "our DFT code", "values": {"formation energy": -3.882}, "minus_measured": {"formation energy": 0.009}, "volume_above_measured_percent": -1.2, "vCPU_hours": 0.88, "longest_run": "Our DFT code, r²SCANh relaxation (40 atoms, 2×2×2 k-mesh, 4 steps): 87 s on 16 vCPUs (AMD EPYC)", "notes_on_the_results": {"notes": ["Its formation energy is from hcp Lu (space group P6_3/mmc, ferromagnetic in the lowest state that our search found in r²SCANh, unlike the real metal) and O₂ molecules."]}}]}, "without_a_value": [{"methods": ["AM05 in VASP"], "why": "It ran, and gave no value of this that we count. Its report says: Elemental O couldn't be calculated in AM05, so there is no formation energy."}, {"methods": ["revTPSS in VASP"], "why": "Our set-up doesn't run it."}, {"methods": ["OFR2 in VASP"], "why": "Our set-up doesn't run it."}], "notes_on_the_results": {"notes": ["The starting structure is a published one from the Crystallography Open Database, whose coordinates are uncertain, with 40 atoms in the primitive cell."]}}